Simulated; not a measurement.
{"formula": "Sr2Co2O5", "space_group": "Ima2", "property": "cell", "units": {"volume": "Å³ per atom", "a": "Å", "b": "Å", "c": "Å"}, "notes": ["The measured volume is a single paper's, mostly at room temperature, and other papers' can differ from it by 1 or 2%.", "A calculated cell leaves out zero-point and thermal expansion, unless its method names them.", "The starting structure is a measured one from the Crystallography Open Database, with 18 atoms in the primitive cell.", "The ground states with a U are in r²SCAN+U (U = 2.3 eV on Co) and PBE+U (U = 3.32 eV on Co).", "Each ground state has the lowest of a few collinear magnetic orders, which needn't be the real crystal's.", "A method without structure_from relaxed the crystal itself. Its time sums all of its runs on this crystal, with any search of magnetic orders. A method with structure_from starts from that ground state, whose runs its time leaves out, and so does one with relaxed_again_from, which then relaxes the crystal by its own method. Runs on elements and free atoms, which many crystals share, are mostly left out too. Machines differ, so like runs' times can differ severalfold. K-points are counted before symmetry."], "notes_on_several_methods": [{"methods": ["LDA", "AM05", "BLYP", "PBE", "PBEsol", "revPBE", "RPBE", "BEEF-vdW", "optB86b-vdW", "optB88-vdW", "PBE+D3", "rev-vdW-DF2", "revPBE+D3", "rVV10", "vdW-DF-cx", "vdW-DF2", "vdW-DF3-opt2", "MS2", "revTPSS"], "note": "The ground state's runs didn't search the filling of the open d or f shell, so a state of lower energy, perhaps with a gap, may have been missed."}], "measured": [{"quantity": "volume", "value": 13.36, "conditions": "at an unlisted temperature", "source": "Solid State Sciences 10, 1924, 2008; COD 1528661"}, {"quantity": "a", "value": 15.778, "conditions": "at an unlisted temperature", "source": "Solid State Sciences 10, 1924, 2008; COD 1528661"}, {"quantity": "b", "value": 5.574, "conditions": "at an unlisted temperature", "source": "Solid State Sciences 10, 1924, 2008; COD 1528661"}, {"quantity": "c", "value": 5.47, "conditions": "at an unlisted temperature", "source": "Solid State Sciences 10, 1924, 2008; COD 1528661"}], "calculated": {"the local density approximation": [{"method": "LDA", "program": "our DFT code", "values": {"volume": 12.04, "a": 15.386, "b": 5.326, "c": 5.288}, "minus_measured": {"volume": -1.32, "a": -0.392, "b": -0.248, "c": -0.182}, "volume_above_measured_percent": -9.9, "magnetic_order": "ferrimagnetic", "vCPU_hours": 21, "longest_run": "Our DFT code, LDA relaxation (36 atoms, 100 k-points, spin-polarised, 10 steps): 57 min on 16 vCPUs (AMD EPYC)"}], "GGAs": [{"method": "AM05", "program": "VASP 6.6.1", "values": {"volume": 12.7, "a": 15.891, "b": 5.381, "c": 5.345}, "minus_measured": {"volume": -0.66, "a": 0.113, "b": -0.193, "c": -0.125}, "volume_above_measured_percent": -5.0, "magnetic_order": "ferrimagnetic, undecided"}, {"method": "BLYP", "program": "our DFT code", "values": {"volume": 13.84, "a": 16.47, "b": 5.549, "c": 5.453}, "minus_measured": {"volume": 0.48, "a": 0.692, "b": -0.025, "c": -0.017}, "volume_above_measured_percent": 3.6, "magnetic_order": "ferrimagnetic", "vCPU_hours": 2.8, "longest_run": "Our DFT code, BLYP single point (36 atoms, 36 k-points, spin-polarised, light settings): 1.8 min on 4 vCPUs (Intel Xeon)"}, {"method": "PBE", "program": "our DFT code", "values": {"volume": 13.32, "a": 16.286, "b": 5.465, "c": 5.387}, "minus_measured": {"volume": -0.04, "a": 0.508, "b": -0.109, "c": -0.083}, "volume_above_measured_percent": -0.3, "magnetic_order": "ferrimagnetic", "vCPU_hours": 2.5, "longest_run": "Our DFT code, PBE relaxation (18 atoms, 400 k-points, spin-polarised, 5 steps): 2.0 min on 16 vCPUs (AMD EPYC)"}, {"method": "PBEsol", "program": "our DFT code", "values": {"volume": 12.59, "a": 15.774, "b": 5.38, "c": 5.342}, "minus_measured": {"volume": -0.77, "a": -0.004, "b": -0.194, "c": -0.128}, "volume_above_measured_percent": -5.8, "magnetic_order": "ferrimagnetic, undecided", "vCPU_hours": 5.1, "longest_run": "Our DFT code, PBEsol relaxation (36 atoms, 90 k-points, spin-polarised, 8 steps): 3.0 min on 16 vCPUs (Intel Xeon)"}, {"method": "revPBE", "program": "our DFT code", "values": {"volume": 13.7, "a": 16.471, "b": 5.515, "c": 5.431}, "minus_measured": {"volume": 0.34, "a": 0.693, "b": -0.059, "c": -0.039}, "volume_above_measured_percent": 2.6, "magnetic_order": "ferrimagnetic", "vCPU_hours": 1.9, "longest_run": "Our DFT code, revPBE single point (36 atoms, 36 k-points, spin-polarised, light settings): 99 s on 4 vCPUs (Intel Xeon)"}, {"method": "RPBE", "program": "our DFT code", "values": {"volume": 13.85, "a": 16.536, "b": 5.535, "c": 5.449}, "minus_measured": {"volume": 0.49, "a": 0.758, "b": -0.039, "c": -0.021}, "volume_above_measured_percent": 3.7, "magnetic_order": "ferrimagnetic", "vCPU_hours": 2.3, "longest_run": "Our DFT code, RPBE single point (36 atoms, 36 k-points, spin-polarised, light settings): 2.2 min on 4 vCPUs (Intel Xeon)"}], "GGAs with dispersion forces": [{"method": "BEEF-vdW", "program": "VASP 6.6.1", "values": {"volume": 13.59, "a": 16.465, "b": 5.494, "c": 5.409}, "minus_measured": {"volume": 0.23, "a": 0.687, "b": -0.08, "c": -0.061}, "volume_above_measured_percent": 1.7, "magnetic_order": "ferrimagnetic"}, {"method": "optB86b-vdW", "program": "VASP 6.6.1", "values": {"volume": 12.91, "a": 16.216, "b": 5.388, "c": 5.32}, "minus_measured": {"volume": -0.45, "a": 0.438, "b": -0.186, "c": -0.15}, "volume_above_measured_percent": -3.4, "magnetic_order": "ferrimagnetic"}, {"method": "optB88-vdW", "program": "VASP 6.6.1", "values": {"volume": 13.07, "a": 16.276, "b": 5.412, "c": 5.339}, "minus_measured": {"volume": -0.29, "a": 0.498, "b": -0.162, "c": -0.131}, "volume_above_measured_percent": -2.2, "magnetic_order": "ferrimagnetic"}, {"method": "PBE+D3", "program": "our DFT code", "values": {"volume": 12.96, "a": 16.201, "b": 5.403, "c": 5.331}, "minus_measured": {"volume": -0.4, "a": 0.423, "b": -0.171, "c": -0.139}, "volume_above_measured_percent": -3.0, "magnetic_order": "ferrimagnetic", "vCPU_hours": 2.0, "longest_run": "Our DFT code, PBE+D3 single point with band energies (18 atoms, 392 k-points, bands at 184 k-points, spin-polarised): 73 s on 16 vCPUs (Intel Xeon)"}, {"method": "rev-vdW-DF2", "program": "VASP 6.6.1", "values": {"volume": 12.95, "a": 16.232, "b": 5.394, "c": 5.325}, "minus_measured": {"volume": -0.41, "a": 0.454, "b": -0.18, "c": -0.145}, "volume_above_measured_percent": -3.1, "magnetic_order": "ferrimagnetic"}, {"method": "revPBE+D3", "program": "our DFT code", "values": {"volume": 13.06, "a": 16.261, "b": 5.413, "c": 5.339}, "minus_measured": {"volume": -0.3, "a": 0.483, "b": -0.161, "c": -0.131}, "volume_above_measured_percent": -2.3, "magnetic_order": "ferrimagnetic", "vCPU_hours": 2.1, "longest_run": "Our DFT code, revPBE+D3 single point (36 atoms, 36 k-points, spin-polarised, light settings): 2.1 min on 4 vCPUs (Intel Xeon)"}, {"method": "rVV10", "program": "VASP 6.6.1", "values": {"volume": 13.36, "a": 16.363, "b": 5.462, "c": 5.383}, "minus_measured": {"volume": 0.0, "a": 0.585, "b": -0.112, "c": -0.087}, "volume_above_measured_percent": 0.0, "magnetic_order": "ferrimagnetic"}, {"method": "vdW-DF-cx", "program": "VASP 6.6.1", "values": {"volume": 12.75, "a": 16.14, "b": 5.365, "c": 5.3}, "minus_measured": {"volume": -0.61, "a": 0.362, "b": -0.209, "c": -0.17}, "volume_above_measured_percent": -4.6, "magnetic_order": "ferrimagnetic"}, {"method": "vdW-DF2", "program": "VASP 6.6.1", "values": {"volume": 14.03, "a": 16.639, "b": 5.556, "c": 5.465}, "minus_measured": {"volume": 0.67, "a": 0.861, "b": -0.018, "c": -0.005}, "volume_above_measured_percent": 5.0, "magnetic_order": "ferrimagnetic"}, {"method": "vdW-DF3-opt2", "program": "VASP 6.6.1", "values": {"volume": 12.85, "a": 16.187, "b": 5.378, "c": 5.315}, "minus_measured": {"volume": -0.51, "a": 0.409, "b": -0.196, "c": -0.155}, "volume_above_measured_percent": -3.8, "magnetic_order": "ferrimagnetic"}], "meta-GGAs": [{"method": "LAK", "program": "VASP 6.6.1", "values": {"volume": 13.78}, "minus_measured": {"volume": 0.42}, "volume_above_measured_percent": 3.1, "magnetic_order": "antiferromagnetic"}, {"method": "MS2", "program": "VASP 6.6.1", "notes": ["In our tests on magnetic metals, MS2's runs in VASP on one structure settled in states up to 0.17 eV per atom apart."], "values": {"volume": 12.98, "a": 16.027, "b": 5.439, "c": 5.362}, "minus_measured": {"volume": -0.38, "a": 0.249, "b": -0.135, "c": -0.108}, "volume_above_measured_percent": -2.9, "magnetic_order": "ferrimagnetic"}, {"method": "r²SCAN", "program": "our DFT code", "values": {"volume": 13.3}, "minus_measured": {"volume": -0.06}, "volume_above_measured_percent": -0.4, "magnetic_order": "antiferromagnetic", "vCPU_hours": 5.7, "longest_run": "Our DFT code, r²SCAN single point (18 atoms, 120 k-points, spin-polarised, light settings): 2.0 min on 16 vCPUs (AMD EPYC)"}, {"method": "r²SCAN", "program": "VASP 6.6.1", "values": {"volume": 13.31}, "minus_measured": {"volume": -0.05}, "volume_above_measured_percent": -0.4, "magnetic_order": "antiferromagnetic"}, {"method": "r²SCAN+D3", "program": "our DFT code", "values": {"volume": 13.16}, "minus_measured": {"volume": -0.2}, "volume_above_measured_percent": -1.5, "magnetic_order": "antiferromagnetic", "vCPU_hours": 5.5, "longest_run": "Our DFT code, r²SCAN+D3 single point with band energies (18 atoms, 200 k-points, bands at 276 k-points, spin-polarised): 2.3 min on 16 vCPUs (Intel Xeon)"}, {"method": "r²SCAN+D4", "program": "our DFT code", "values": {"volume": 13.2}, "minus_measured": {"volume": -0.16}, "volume_above_measured_percent": -1.2, "magnetic_order": "antiferromagnetic", "vCPU_hours": 5.7, "longest_run": "Our DFT code, r²SCAN+D4 single point with band energies (18 atoms, 200 k-points, bands at 92 k-points, spin-polarised): 2.0 min on 16 vCPUs (Intel Xeon)"}, {"method": "r²SCAN+rVV10", "program": "our DFT code", "values": {"volume": 13.13}, "minus_measured": {"volume": -0.23}, "volume_above_measured_percent": -1.7, "magnetic_order": "antiferromagnetic", "vCPU_hours": 5.7, "longest_run": "Our DFT code, r²SCAN+rVV10 single point (36 atoms, 100 k-points, spin-polarised): 94 s on 16 vCPUs (AMD EPYC)"}], "functionals with a Hubbard U": [{"method": "r²SCAN+U, at 300 K with vibrations", "program": "Our DFT code; the learned potential PET-OMat", "structure_from": "r²SCAN+U", "calculation": "quasi-harmonic phonons", "magnetic_order_of_its_ground_state": "ferrimagnetic, undecided", "notes": ["Learned potentials only chose its wavevectors and screened its stability."], "values": {"volume": 13.41}, "details": {"volume": "and 13.18 without them"}, "minus_measured": {"volume": 0.05}, "vCPU_hours": 69, "longest_run": "Our DFT code, r²SCAN+U single point (36 atoms, 72 k-points, spin-polarised): 5.7 min on 16 vCPUs (Intel Xeon)"}], "hybrid functionals": [{"method": "B3LYP", "program": "our DFT code", "values": {"volume": 13.86}, "minus_measured": {"volume": 0.5}, "volume_above_measured_percent": 3.7, "magnetic_order": "antiferromagnetic", "vCPU_hours": 32, "longest_run": "Our DFT code, B3LYP relaxation (18 atoms, 32 k-points, spin-polarised, 8 steps): 50 min on 16 vCPUs (Intel Xeon)"}, {"method": "HSE06", "program": "our DFT code", "values": {"volume": 13.33}, "minus_measured": {"volume": -0.03}, "volume_above_measured_percent": -0.2, "magnetic_order": "antiferromagnetic", "vCPU_hours": 18, "longest_run": "Our DFT code, HSE06 relaxation (18 atoms, 32 k-points, spin-polarised, 8 steps): 22 min on 16 vCPUs (AMD EPYC)"}, {"method": "HSE06+D3", "program": "our DFT code", "values": {"volume": 12.95}, "minus_measured": {"volume": -0.41}, "volume_above_measured_percent": -3.1, "magnetic_order": "antiferromagnetic", "vCPU_hours": 26, "longest_run": "Our DFT code, HSE06+D3 relaxation (18 atoms, 32 k-points, spin-polarised, 6 steps): 45 min on 16 vCPUs (AMD EPYC)"}, {"method": "HSEsol", "program": "our DFT code", "values": {"volume": 12.89}, "minus_measured": {"volume": -0.47}, "volume_above_measured_percent": -3.6, "magnetic_order": "antiferromagnetic", "vCPU_hours": 45, "longest_run": "Our DFT code, HSEsol relaxation (18 atoms, 32 k-points, spin-polarised, 12 steps): 81 min on 16 vCPUs (Intel Xeon)"}, {"method": "PBE0", "program": "our DFT code", "values": {"volume": 13.32}, "minus_measured": {"volume": -0.04}, "volume_above_measured_percent": -0.3, "magnetic_order": "antiferromagnetic", "vCPU_hours": 21, "longest_run": "Our DFT code, PBE0 relaxation (18 atoms, 32 k-points, spin-polarised, 6 steps): 19 min on 16 vCPUs (AMD EPYC)"}, {"method": "r²SCAN0", "program": "our DFT code", "values": {"volume": 13.1}, "minus_measured": {"volume": -0.26}, "volume_above_measured_percent": -2.0, "magnetic_order": "antiferromagnetic", "vCPU_hours": 26, "longest_run": "Our DFT code, r²SCAN0 relaxation (18 atoms, 32 k-points, spin-polarised, 7 steps): 28 min on 16 vCPUs (AMD EPYC)"}, {"method": "r²SCANh", "program": "our DFT code", "values": {"volume": 13.23}, "minus_measured": {"volume": -0.13}, "volume_above_measured_percent": -1.0, "magnetic_order": "antiferromagnetic", "vCPU_hours": 18, "longest_run": "Our DFT code, r²SCANh relaxation (18 atoms, 32 k-points, spin-polarised, 5 steps): 12 min on 16 vCPUs (AMD EPYC)"}]}, "without_a_value": [{"methods": ["SCAN in VASP"], "why": "Our set-up doesn't run it."}, {"methods": ["OFR2 in VASP"], "why": "Our set-up doesn't run it."}, {"methods": ["AFQMC on the volume"], "why": "Our set-up doesn't run it: As it's set up here, AFQMC walks closed shells at one k-point, so it takes only an insulator without moments, and this crystal isn't one."}], "notes_on_the_results": {"notes_on_several_methods": [{"methods": ["LAK", "r²SCAN", "r²SCAN+D3", "r²SCAN+D4", "r²SCAN+rVV10", "B3LYP", "HSE06", "HSE06+D3", "HSEsol", "PBE0", "r²SCAN0", "r²SCANh"], "note": "Its relaxed structure has space group Cc."}]}}